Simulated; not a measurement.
{"formula": "Ti3AlC2", "space_group": "P6_3/mmc", "property": "sound and Debye temperature", "units": {"longitudinal speed of sound": "km/s", "transverse speed of sound": "km/s", "Debye temperature": "K"}, "notes": ["The starting structure is a calculated one from the Materials Project, with 12 atoms in the primitive cell.", "A method without structure_from relaxed the crystal itself. Its time sums all of its runs on this crystal, with any search of magnetic orders. A method with structure_from starts from that ground state, whose runs its time leaves out, and so does one with relaxed_again_from, which then relaxes the crystal by its own method. Runs on elements and free atoms, which many crystals share, are mostly left out too. Machines differ, so like runs' times can differ severalfold. K-points are counted before symmetry."], "notes_on_several_methods": [{"methods": ["B3LYP, from the polycrystal's moduli", "PBE0, from the polycrystal's moduli", "r²SCAN0, from the polycrystal's moduli", "r²SCANh, from the polycrystal's moduli"], "note": "With unscreened exchange a metal's shear constants may be further off."}, {"methods": ["B3LYP, from the polycrystal's moduli", "HSE06+D3, from the polycrystal's moduli", "HSE06, from the polycrystal's moduli", "HSEsol, from the polycrystal's moduli", "PBE0, from the polycrystal's moduli", "r²SCAN0, from the polycrystal's moduli", "r²SCANh, from the polycrystal's moduli"], "note": "Those differ slightly, which adds to the error of any difference between the runs, and can by itself fail a check."}], "caution": "Some of these results are doubtful; see the notes after them.", "measured": [{"quantity": "longitudinal speed of sound", "value": 8.88, "conditions": "for a composition of Ti₃Al₁.₁C₁.₈, at room temperature, by pulse-echo ultrasound", "source": "quoted by Ganguly, thesis, 2006"}, {"quantity": "transverse speed of sound", "value": 5.44, "conditions": "for a composition of Ti₃Al₁.₁C₁.₈, at room temperature, by pulse-echo ultrasound", "source": "quoted by Ganguly, thesis, 2006"}, {"quantity": "Debye temperature", "value": 758, "conditions": "for a composition of Ti₃Al₁.₁C₁.₈, from the speeds of sound", "source": "quoted by Ganguly, thesis, 2006"}], "calculated": {"the local density approximation": [{"method": "LDA, from the elastic constants", "program": "our DFT code", "structure_from": "LDA", "calculation": "Christoffel's equation for sound", "values": {"longitudinal speed of sound": 9.03, "transverse speed of sound": 5.59, "Debye temperature": 798}, "minus_measured": {"longitudinal speed of sound": 0.15, "transverse speed of sound": 0.15, "Debye temperature": 40}, "vCPU_hours": 1.3, "longest_run": "Our DFT code, LDA relaxation in a fixed cell for the elastic constants (12 atoms, 1,936 k-points, 5 steps): 2.0 min on 16 vCPUs (Intel Xeon)"}], "GGAs": [{"method": "AM05, from the elastic constants", "program": "VASP 6.6.1", "structure_from": "AM05", "calculation": "Christoffel's equation for sound", "values": {"longitudinal speed of sound": 8.97, "transverse speed of sound": 5.58, "Debye temperature": 791}, "minus_measured": {"longitudinal speed of sound": 0.09, "transverse speed of sound": 0.14, "Debye temperature": 33}}, {"method": "BLYP, from the elastic constants", "program": "our DFT code", "structure_from": "BLYP", "calculation": "Christoffel's equation for sound", "values": {"longitudinal speed of sound": 8.51, "transverse speed of sound": 5.29, "Debye temperature": 734}, "minus_measured": {"longitudinal speed of sound": -0.37, "transverse speed of sound": -0.15, "Debye temperature": -24}, "vCPU_hours": 0.63, "longest_run": "Our DFT code, BLYP relaxation in a fixed cell for the elastic constants (12 atoms, 1,936 k-points, 5 steps): 62 s on 16 vCPUs (AMD EPYC)"}, {"method": "PBE, from the elastic constants", "program": "our DFT code", "structure_from": "PBE", "calculation": "Christoffel's equation for sound", "values": {"longitudinal speed of sound": 8.82, "transverse speed of sound": 5.5, "Debye temperature": 771}, "minus_measured": {"longitudinal speed of sound": -0.06, "transverse speed of sound": 0.06, "Debye temperature": 13}, "vCPU_hours": 0.89, "longest_run": "Our DFT code, PBE relaxation in a fixed cell for the elastic constants (12 atoms, 1,936 k-points, 5 steps): 1.8 min on 16 vCPUs (Intel Xeon)"}, {"method": "PBEsol, from the elastic constants", "program": "our DFT code", "structure_from": "PBEsol", "calculation": "Christoffel's equation for sound", "values": {"longitudinal speed of sound": 8.96, "transverse speed of sound": 5.57, "Debye temperature": 789}, "minus_measured": {"longitudinal speed of sound": 0.08, "transverse speed of sound": 0.13, "Debye temperature": 31}, "vCPU_hours": 0.78, "longest_run": "Our DFT code, PBEsol relaxation in a fixed cell for the elastic constants (12 atoms, 1,936 k-points, 5 steps): 70 s on 16 vCPUs (AMD EPYC)"}, {"method": "revPBE, from the elastic constants", "program": "our DFT code", "structure_from": "revPBE", "calculation": "Christoffel's equation for sound", "values": {"longitudinal speed of sound": 8.75, "transverse speed of sound": 5.47, "Debye temperature": 762}, "minus_measured": {"longitudinal speed of sound": -0.13, "transverse speed of sound": 0.03, "Debye temperature": 4}, "vCPU_hours": 0.83, "longest_run": "Our DFT code, revPBE relaxation in a fixed cell for the elastic constants (12 atoms, 1,936 k-points, 5 steps): 99 s on 16 vCPUs (Intel Xeon)"}, {"method": "RPBE, from the elastic constants", "program": "our DFT code", "structure_from": "RPBE", "calculation": "Christoffel's equation for sound", "values": {"longitudinal speed of sound": 8.72, "transverse speed of sound": 5.45, "Debye temperature": 759}, "minus_measured": {"longitudinal speed of sound": -0.16, "transverse speed of sound": 0.01, "Debye temperature": 1}, "vCPU_hours": 0.59, "longest_run": "Our DFT code, RPBE relaxation in a fixed cell for the elastic constants (12 atoms, 1,936 k-points, 4 steps): 54 s on 16 vCPUs (AMD EPYC)"}], "GGAs with dispersion forces": [{"method": "BEEF-vdW, from the elastic constants", "program": "VASP 6.6.1", "structure_from": "BEEF-vdW", "calculation": "Christoffel's equation for sound", "values": {"longitudinal speed of sound": 8.84, "transverse speed of sound": 5.51, "Debye temperature": 774}, "minus_measured": {"longitudinal speed of sound": -0.04, "transverse speed of sound": 0.07, "Debye temperature": 16}}, {"method": "optB86b-vdW, from the elastic constants", "program": "VASP 6.6.1", "structure_from": "optB86b-vdW", "calculation": "Christoffel's equation for sound", "values": {"longitudinal speed of sound": 8.89, "transverse speed of sound": 5.53, "Debye temperature": 779}, "minus_measured": {"longitudinal speed of sound": 0.01, "transverse speed of sound": 0.09, "Debye temperature": 21}}, {"method": "optB88-vdW, from the elastic constants", "program": "VASP 6.6.1", "structure_from": "optB88-vdW", "calculation": "Christoffel's equation for sound", "values": {"longitudinal speed of sound": 8.78, "transverse speed of sound": 5.46, "Debye temperature": 766}, "minus_measured": {"longitudinal speed of sound": -0.1, "transverse speed of sound": 0.02, "Debye temperature": 8}}, {"method": "PBE+D3, from the elastic constants", "program": "our DFT code", "structure_from": "PBE+D3", "calculation": "Christoffel's equation for sound", "values": {"longitudinal speed of sound": 9.03, "transverse speed of sound": 5.64, "Debye temperature": 800}, "minus_measured": {"longitudinal speed of sound": 0.15, "transverse speed of sound": 0.2, "Debye temperature": 42}, "vCPU_hours": 1.1, "longest_run": "Our DFT code, PBE+D3 relaxation in a fixed cell for the elastic constants (12 atoms, 1,936 k-points, 5 steps): 2.5 min on 16 vCPUs (Intel Xeon)"}, {"method": "rev-vdW-DF2, from the elastic constants", "program": "VASP 6.6.1", "structure_from": "rev-vdW-DF2", "calculation": "Christoffel's equation for sound", "values": {"longitudinal speed of sound": 8.87, "transverse speed of sound": 5.52, "Debye temperature": 777}, "minus_measured": {"longitudinal speed of sound": -0.01, "transverse speed of sound": 0.08, "Debye temperature": 19}}, {"method": "revPBE+D3, from the elastic constants", "program": "our DFT code", "structure_from": "revPBE+D3", "calculation": "Christoffel's equation for sound", "values": {"longitudinal speed of sound": 9.13, "transverse speed of sound": 5.72, "Debye temperature": 816}, "minus_measured": {"longitudinal speed of sound": 0.25, "transverse speed of sound": 0.28, "Debye temperature": 58}, "vCPU_hours": 1.2, "longest_run": "Our DFT code, revPBE+D3 relaxation in a fixed cell for the elastic constants (12 atoms, 1,936 k-points, 5 steps): 1.8 min on 16 vCPUs (Intel Xeon)"}, {"method": "rVV10, from the elastic constants", "program": "VASP 6.6.1", "structure_from": "rVV10", "calculation": "Christoffel's equation for sound", "values": {"longitudinal speed of sound": 8.8, "transverse speed of sound": 5.48, "Debye temperature": 767}, "minus_measured": {"longitudinal speed of sound": -0.08, "transverse speed of sound": 0.04, "Debye temperature": 9}}, {"method": "vdW-DF-cx, from the elastic constants", "program": "VASP 6.6.1", "structure_from": "vdW-DF-cx", "calculation": "Christoffel's equation for sound", "values": {"longitudinal speed of sound": 8.93, "transverse speed of sound": 5.56, "Debye temperature": 785}, "minus_measured": {"longitudinal speed of sound": 0.05, "transverse speed of sound": 0.12, "Debye temperature": 27}}, {"method": "vdW-DF2, from the elastic constants", "program": "VASP 6.6.1", "structure_from": "vdW-DF2", "calculation": "Christoffel's equation for sound", "values": {"longitudinal speed of sound": 8.51, "transverse speed of sound": 5.32, "Debye temperature": 735}, "minus_measured": {"longitudinal speed of sound": -0.37, "transverse speed of sound": -0.12, "Debye temperature": -23}}, {"method": "vdW-DF3-opt2, from the elastic constants", "program": "VASP 6.6.1", "structure_from": "vdW-DF3-opt2", "calculation": "Christoffel's equation for sound", "values": {"longitudinal speed of sound": 8.88, "transverse speed of sound": 5.53, "Debye temperature": 779}, "minus_measured": {"longitudinal speed of sound": 0.0, "transverse speed of sound": 0.09, "Debye temperature": 21}}], "meta-GGAs": [{"method": "LAK, from the elastic constants", "program": "VASP 6.6.1", "structure_from": "LAK", "calculation": "Christoffel's equation for sound", "values": {"longitudinal speed of sound": 9.23, "transverse speed of sound": 5.8, "Debye temperature": 810}, "minus_measured": {"longitudinal speed of sound": 0.35, "transverse speed of sound": 0.36, "Debye temperature": 52}}, {"method": "MS2, from the elastic constants", "program": "VASP 6.6.1", "structure_from": "MS2", "calculation": "Christoffel's equation for sound", "values": {"longitudinal speed of sound": 9.12, "transverse speed of sound": 5.72, "Debye temperature": 805}, "minus_measured": {"longitudinal speed of sound": 0.24, "transverse speed of sound": 0.28, "Debye temperature": 47}}, {"method": "OFR2, from the elastic constants", "program": "VASP 6.6.1", "structure_from": "OFR2", "calculation": "Christoffel's equation for sound", "values": {"longitudinal speed of sound": 9.01, "transverse speed of sound": 5.62, "Debye temperature": 792}, "minus_measured": {"longitudinal speed of sound": 0.13, "transverse speed of sound": 0.18, "Debye temperature": 34}}, {"method": "revTPSS, from the elastic constants", "program": "VASP 6.6.1", "structure_from": "revTPSS", "calculation": "Christoffel's equation for sound", "values": {"longitudinal speed of sound": 9.01, "transverse speed of sound": 5.63, "Debye temperature": 793}, "minus_measured": {"longitudinal speed of sound": 0.13, "transverse speed of sound": 0.19, "Debye temperature": 35}}, {"method": "r²SCAN+D3, from the elastic constants", "program": "our DFT code", "structure_from": "r²SCAN+D3", "calculation": "Christoffel's equation for sound", "values": {"longitudinal speed of sound": 9.21, "transverse speed of sound": 5.77, "Debye temperature": 815}, "minus_measured": {"longitudinal speed of sound": 0.33, "transverse speed of sound": 0.33, "Debye temperature": 57}, "vCPU_hours": 1.7, "longest_run": "Our DFT code, r²SCAN+D3 relaxation in a fixed cell for the elastic constants (12 atoms, 1,936 k-points, 5 steps): 3.1 min on 16 vCPUs (Intel Xeon)"}, {"method": "r²SCAN+D4, from the elastic constants", "program": "our DFT code", "structure_from": "r²SCAN+D4", "calculation": "Christoffel's equation for sound", "values": {"longitudinal speed of sound": 9.15, "transverse speed of sound": 5.73, "Debye temperature": 808}, "minus_measured": {"longitudinal speed of sound": 0.27, "transverse speed of sound": 0.29, "Debye temperature": 50}, "vCPU_hours": 1.4, "longest_run": "Our DFT code, r²SCAN+D4 relaxation in a fixed cell for the elastic constants (12 atoms, 1,936 k-points, 5 steps): 1.9 min on 16 vCPUs (AMD EPYC)"}, {"method": "r²SCAN+rVV10, from the elastic constants", "program": "our DFT code", "structure_from": "r²SCAN+rVV10", "calculation": "Christoffel's equation for sound", "values": {"longitudinal speed of sound": 9.16, "transverse speed of sound": 5.73, "Debye temperature": 807}, "minus_measured": {"longitudinal speed of sound": 0.28, "transverse speed of sound": 0.29, "Debye temperature": 49}, "vCPU_hours": 1.2, "longest_run": "Our DFT code, r²SCAN+rVV10 relaxation in a fixed cell for the elastic constants (12 atoms, 1,936 k-points, 5 steps): 1.7 min on 16 vCPUs (AMD EPYC)"}, {"method": "r²SCAN, from the elastic constants", "program": "our DFT code", "structure_from": "r²SCAN", "calculation": "Christoffel's equation for sound", "values": {"longitudinal speed of sound": 9.11, "transverse speed of sound": 5.7, "Debye temperature": 801}, "minus_measured": {"longitudinal speed of sound": 0.23, "transverse speed of sound": 0.26, "Debye temperature": 43}, "vCPU_hours": 1.9, "longest_run": "Our DFT code, r²SCAN relaxation in a fixed cell for the elastic constants (12 atoms, 1,936 k-points, 5 steps): 3.6 min on 16 vCPUs (Intel Xeon)"}, {"method": "r²SCAN, from the elastic constants", "program": "VASP 6.6.1", "structure_from": "r²SCAN", "calculation": "Christoffel's equation for sound", "values": {"longitudinal speed of sound": 9.08, "transverse speed of sound": 5.69, "Debye temperature": 799}, "minus_measured": {"longitudinal speed of sound": 0.2, "transverse speed of sound": 0.25, "Debye temperature": 41}}, {"method": "SCAN, from the elastic constants", "program": "VASP 6.6.1", "structure_from": "SCAN", "calculation": "Christoffel's equation for sound", "values": {"longitudinal speed of sound": 9.07, "transverse speed of sound": 5.68, "Debye temperature": 799}, "minus_measured": {"longitudinal speed of sound": 0.19, "transverse speed of sound": 0.24, "Debye temperature": 41}}], "hybrid functionals": [{"method": "B3LYP, from the polycrystal's moduli", "program": "our DFT code", "structure_from": "B3LYP", "calculation": "small strains in a hybrid", "notes": ["Our DFT code strained the relaxed crystal in B3LYP. Its stresses are corrected for a coarse k-mesh by runs of r²SCAN."], "caution": "Some of these results are doubtful; see the notes after them.", "values": {"Debye temperature": 794}, "minus_measured": {"Debye temperature": 36}, "vCPU_hours": 7.6, "longest_run": "Our DFT code, B3LYP relaxation in a fixed cell for the elastic constants (12 atoms, 128 k-points, 5 steps): 5.2 min on 16 vCPUs (Intel Xeon)", "notes_on_the_results": {"notes": ["With 162 k-points on the coarse mesh in place of 128, the bulk and shear moduli are 164 and 134 GPa, and single strains' stiffnesses move by up to 1%."]}}, {"method": "HSE06+D3, from the polycrystal's moduli", "program": "our DFT code", "structure_from": "HSE06+D3", "calculation": "small strains in HSE06", "notes": ["Our DFT code strained the relaxed crystal in HSE06+D3. Its stresses are corrected for a coarse k-mesh by runs of r²SCAN+rVV10."], "caution": "Some of these results are doubtful; see the notes after them.", "values": {"Debye temperature": 864}, "minus_measured": {"Debye temperature": 106}, "vCPU_hours": 6.7, "longest_run": "Our DFT code, HSE06+D3 relaxation in a fixed cell for the elastic constants (12 atoms, 128 k-points, 4 steps): 3.8 min on 16 vCPUs (AMD EPYC)", "notes_on_the_results": {"notes": ["With 162 k-points on the coarse mesh in place of 128, the bulk and shear moduli are 194 and 163 GPa, and single strains' stiffnesses move by up to 1%."]}}, {"method": "HSE06, from the polycrystal's moduli", "program": "our DFT code", "structure_from": "HSE06", "calculation": "small strains in HSE06", "notes": ["Our DFT code strained the relaxed crystal in HSE06. Its stresses are corrected for a coarse k-mesh by runs of r²SCAN."], "caution": "Some of these results are doubtful; see the notes after them.", "values": {"Debye temperature": 827}, "minus_measured": {"Debye temperature": 69}, "vCPU_hours": 6.1, "longest_run": "Our DFT code, HSE06 relaxation in a fixed cell for the elastic constants (12 atoms, 128 k-points, 5 steps): 5.0 min on 16 vCPUs (Intel Xeon)", "notes_on_the_results": {"notes": ["With 162 k-points on the coarse mesh in place of 128, the bulk and shear moduli are 177 and 148 GPa, and single strains' stiffnesses move by up to 1%."]}}, {"method": "HSEsol, from the polycrystal's moduli", "program": "our DFT code", "structure_from": "HSEsol", "calculation": "small strains in a hybrid", "notes": ["Our DFT code strained the relaxed crystal in HSEsol. Its stresses are corrected for a coarse k-mesh by runs of r²SCAN."], "caution": "Some of these results are doubtful; see the notes after them.", "values": {"Debye temperature": 839}, "minus_measured": {"Debye temperature": 81}, "vCPU_hours": 7.4, "longest_run": "Our DFT code, HSEsol relaxation in a fixed cell for the elastic constants (12 atoms, 128 k-points, 5 steps): 8.6 min on 16 vCPUs (Intel Xeon)", "notes_on_the_results": {"notes": ["With 162 k-points on the coarse mesh in place of 128, the bulk and shear moduli are 184 and 153 GPa, and single strains' stiffnesses move by up to 1%."]}}, {"method": "PBE0, from the polycrystal's moduli", "program": "our DFT code", "structure_from": "PBE0", "calculation": "small strains in a hybrid", "notes": ["Our DFT code strained the relaxed crystal in PBE0. Its stresses are corrected for a coarse k-mesh by runs of r²SCAN."], "caution": "Some of these results are doubtful; see the notes after them.", "values": {"Debye temperature": 835}, "minus_measured": {"Debye temperature": 77}, "vCPU_hours": 6.8, "longest_run": "Our DFT code, PBE0 relaxation in a fixed cell for the elastic constants (12 atoms, 128 k-points, 4 steps): 3.8 min on 16 vCPUs (AMD EPYC)", "notes_on_the_results": {"notes": ["With 162 k-points on the coarse mesh in place of 128, the bulk and shear moduli are 180 and 149 GPa, and single strains' stiffnesses move by up to 2%."]}}, {"method": "r²SCAN0, from the polycrystal's moduli", "program": "our DFT code", "structure_from": "r²SCAN0", "calculation": "small strains in a hybrid", "notes": ["Our DFT code strained the relaxed crystal in r²SCAN0. Its stresses are corrected for a coarse k-mesh by runs of r²SCAN."], "caution": "Some of these results are doubtful; see the notes after them.", "values": {"Debye temperature": 848}, "minus_measured": {"Debye temperature": 90}, "vCPU_hours": 7.2, "longest_run": "Our DFT code, r²SCAN0 relaxation in a fixed cell for the elastic constants (12 atoms, 128 k-points, 4 steps): 4.2 min on 16 vCPUs (AMD EPYC)", "notes_on_the_results": {"notes": ["With 162 k-points on the coarse mesh in place of 128, the bulk and shear moduli are 185 and 154 GPa, and single strains' stiffnesses move by up to 2%."]}}, {"method": "r²SCANh, from the polycrystal's moduli", "program": "our DFT code", "structure_from": "r²SCANh", "calculation": "small strains in a hybrid", "notes": ["Our DFT code strained the relaxed crystal in r²SCANh. Its stresses are corrected for a coarse k-mesh by runs of r²SCAN."], "caution": "Some of these results are doubtful; see the notes after them.", "values": {"Debye temperature": 823}, "minus_measured": {"Debye temperature": 65}, "vCPU_hours": 6.5, "longest_run": "Our DFT code, r²SCAN relaxation in a fixed cell for the elastic constants (12 atoms, 1,444 k-points, 6 steps): 3.0 min on 16 vCPUs (Intel Xeon)", "notes_on_the_results": {"notes": ["With 162 k-points on the coarse mesh in place of 128, the bulk and shear moduli are 176 and 145 GPa, and single strains' stiffnesses move by up to 1%."]}}]}, "notes_on_the_results": {"notes_on_several_methods": [{"methods": ["B3LYP, from the polycrystal's moduli", "HSE06+D3, from the polycrystal's moduli", "HSE06, from the polycrystal's moduli", "HSEsol, from the polycrystal's moduli", "PBE0, from the polycrystal's moduli", "r²SCAN0, from the polycrystal's moduli", "r²SCANh, from the polycrystal's moduli"], "note": "r²SCAN has next to no gap there, so that correction is rough."}]}}